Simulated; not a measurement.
{"formula": "Li2MoO4", "space_group": "R-3", "property": "cell", "units": {"volume": "Å³ per atom", "a": "Å", "c": "Å"}, "notes": ["The measured volume is a single paper's, mostly at room temperature, and other papers' can differ from it by 1 or 2%.", "A calculated cell leaves out zero-point and thermal expansion, unless its method names them.", "The starting structure is a measured one from the Crystallography Open Database, with 42 atoms in the primitive cell.", "The ground states with a U are in PBE+U (U = 4.38 eV on Mo).", "A method without structure_from relaxed the crystal itself. Its time sums all of its runs on this crystal, with any search of magnetic orders. A method with structure_from starts from that ground state, whose runs its time leaves out, and so does one with relaxed_again_from, which then relaxes the crystal by its own method. Runs on elements and free atoms, which many crystals share, are mostly left out too. Machines differ, so like runs' times can differ severalfold. K-points are counted before symmetry."], "measured": [{"quantity": "volume", "value": 13.49, "conditions": "at 150 K", "source": "Yip et al., Dalton Transactions, 2009; COD 7024042"}, {"quantity": "a", "value": 14.318, "conditions": "at 150 K", "source": "Yip et al., Dalton Transactions, 2009; COD 7024042"}, {"quantity": "c", "value": 9.576, "conditions": "at 150 K", "source": "Yip et al., Dalton Transactions, 2009; COD 7024042"}], "calculated": {"the local density approximation": [{"method": "LDA", "program": "our DFT code", "values": {"volume": 12.66, "a": 14.028, "c": 9.359}, "minus_measured": {"volume": -0.83, "a": -0.29, "c": -0.217}, "volume_above_measured_percent": -6.2, "vCPU_hours": 0.38, "longest_run": "Our DFT code, LDA relaxation (42 atoms, 3×3×3 k-mesh, 6 steps): 18 s on 16 vCPUs (Intel Xeon)"}], "GGAs": [{"method": "BLYP", "program": "our DFT code", "values": {"volume": 14.31, "a": 14.619, "c": 9.742}, "minus_measured": {"volume": 0.82, "a": 0.301, "c": 0.166}, "volume_above_measured_percent": 6.0, "vCPU_hours": 0.31, "longest_run": "Our DFT code, BLYP relaxation (42 atoms, 3×3×3 k-mesh, 6 steps): 19 s on 16 vCPUs (Intel Xeon)"}, {"method": "PBE", "program": "our DFT code", "values": {"volume": 14.02, "a": 14.52, "c": 9.677}, "minus_measured": {"volume": 0.53, "a": 0.202, "c": 0.101}, "volume_above_measured_percent": 3.9, "vCPU_hours": 0.31, "longest_run": "Our DFT code, PBE single point with band energies (42 atoms, 3×3×3 k-mesh, bands at 50 k-points): 23 s on 16 vCPUs (Intel Xeon)"}, {"method": "PBEsol", "program": "our DFT code", "values": {"volume": 13.48, "a": 14.331, "c": 9.551}, "minus_measured": {"volume": -0.01, "a": 0.013, "c": -0.025}, "volume_above_measured_percent": -0.1, "vCPU_hours": 0.39, "longest_run": "Our DFT code, PBEsol single point (42 atoms, 80 k-points): 26 s on 16 vCPUs (Intel Xeon)"}, {"method": "revPBE", "program": "our DFT code", "values": {"volume": 14.69, "a": 14.743, "c": 9.834}, "minus_measured": {"volume": 1.2, "a": 0.425, "c": 0.258}, "volume_above_measured_percent": 8.9, "vCPU_hours": 0.43, "longest_run": "Our DFT code, revPBE single point with band energies (42 atoms, 3×3×3 k-mesh, bands at 47 k-points): 30 s on 16 vCPUs (Intel Xeon)"}, {"method": "RPBE", "program": "our DFT code", "values": {"volume": 14.8, "a": 14.778, "c": 9.861}, "minus_measured": {"volume": 1.31, "a": 0.46, "c": 0.285}, "volume_above_measured_percent": 9.7, "vCPU_hours": 0.28, "longest_run": "Our DFT code, RPBE single point with band energies (42 atoms, 3×3×3 k-mesh, bands at 50 k-points): 16 s on 16 vCPUs (Intel Xeon)"}], "GGAs with dispersion forces": [{"method": "BEEF-vdW", "program": "VASP 6.6.1", "values": {"volume": 14.16, "a": 14.559, "c": 9.721}, "minus_measured": {"volume": 0.67, "a": 0.241, "c": 0.145}, "volume_above_measured_percent": 5.0}, {"method": "optB86b-vdW", "program": "VASP 6.6.1", "values": {"volume": 13.61, "a": 14.367, "c": 9.593}, "minus_measured": {"volume": 0.12, "a": 0.049, "c": 0.017}, "volume_above_measured_percent": 0.9}, {"method": "optB88-vdW", "program": "VASP 6.6.1", "values": {"volume": 13.6, "a": 14.364, "c": 9.59}, "minus_measured": {"volume": 0.11, "a": 0.046, "c": 0.014}, "volume_above_measured_percent": 0.8}, {"method": "PBE+D3", "program": "our DFT code", "values": {"volume": 13.45, "a": 14.311, "c": 9.553}, "minus_measured": {"volume": -0.04, "a": -0.007, "c": -0.023}, "volume_above_measured_percent": -0.3, "vCPU_hours": 0.4, "longest_run": "Our DFT code, PBE+D3 single point with band energies (42 atoms, 3×3×3 k-mesh, bands at 48 k-points): 28 s on 16 vCPUs (Intel Xeon)"}, {"method": "rev-vdW-DF2", "program": "VASP 6.6.1", "values": {"volume": 13.64, "a": 14.38, "c": 9.599}, "minus_measured": {"volume": 0.15, "a": 0.062, "c": 0.023}, "volume_above_measured_percent": 1.1}, {"method": "revPBE+D3", "program": "our DFT code", "values": {"volume": 13.49, "a": 14.323, "c": 9.569}, "minus_measured": {"volume": 0.0, "a": 0.005, "c": -0.007}, "volume_above_measured_percent": 0.0, "vCPU_hours": 0.47, "longest_run": "Our DFT code, revPBE+D3 single point with band energies (42 atoms, 3×3×3 k-mesh, bands at 47 k-points): 35 s on 16 vCPUs (Intel Xeon)"}, {"method": "rVV10", "program": "VASP 6.6.1", "values": {"volume": 13.6, "a": 14.366, "c": 9.587}, "minus_measured": {"volume": 0.11, "a": 0.048, "c": 0.011}, "volume_above_measured_percent": 0.8}, {"method": "vdW-DF-cx", "program": "VASP 6.6.1", "values": {"volume": 13.79, "a": 14.429, "c": 9.636}, "minus_measured": {"volume": 0.3, "a": 0.111, "c": 0.06}, "volume_above_measured_percent": 2.2}, {"method": "vdW-DF2", "program": "VASP 6.6.1", "values": {"volume": 14.1, "a": 14.543, "c": 9.702}, "minus_measured": {"volume": 0.61, "a": 0.225, "c": 0.126}, "volume_above_measured_percent": 4.5}, {"method": "vdW-DF3-opt2", "program": "VASP 6.6.1", "values": {"volume": 13.51, "a": 14.334, "c": 9.567}, "minus_measured": {"volume": 0.02, "a": 0.016, "c": -0.009}, "volume_above_measured_percent": 0.1}], "meta-GGAs": [{"method": "LAK", "program": "VASP 6.6.1", "values": {"volume": 13.41, "a": 14.305, "c": 9.532}, "minus_measured": {"volume": -0.08, "a": -0.013, "c": -0.044}, "volume_above_measured_percent": -0.6}, {"method": "MS2", "program": "VASP 6.6.1", "values": {"volume": 13.38, "a": 14.299, "c": 9.521}, "minus_measured": {"volume": -0.11, "a": -0.019, "c": -0.055}, "volume_above_measured_percent": -0.8}, {"method": "r²SCAN", "program": "our DFT code", "values": {"volume": 13.42, "a": 14.309, "c": 9.535}, "minus_measured": {"volume": -0.07, "a": -0.009, "c": -0.041}, "volume_above_measured_percent": -0.5, "vCPU_hours": 0.35, "longest_run": "Our DFT code, r²SCAN single point with band energies (42 atoms, 3×3×3 k-mesh, bands at 48 k-points): 19 s on 16 vCPUs (Intel Xeon)"}, {"method": "r²SCAN", "program": "VASP 6.6.1", "values": {"volume": 13.47, "a": 14.334, "c": 9.541}, "minus_measured": {"volume": -0.02, "a": 0.016, "c": -0.035}, "volume_above_measured_percent": -0.1}, {"method": "r²SCAN+D3", "program": "our DFT code", "values": {"volume": 13.19, "a": 14.219, "c": 9.49}, "minus_measured": {"volume": -0.3, "a": -0.099, "c": -0.086}, "volume_above_measured_percent": -2.3, "vCPU_hours": 0.5, "longest_run": "Our DFT code, r²SCAN+D3 single point with band energies (42 atoms, 3×3×3 k-mesh, bands at 48 k-points): 42 s on 16 vCPUs (Intel Xeon)"}, {"method": "r²SCAN+D4", "program": "our DFT code", "values": {"volume": 13.27, "a": 14.25, "c": 9.507}, "minus_measured": {"volume": -0.22, "a": -0.068, "c": -0.069}, "volume_above_measured_percent": -1.7, "vCPU_hours": 0.43, "longest_run": "Our DFT code, r²SCAN+D4 single point (42 atoms, 80 k-points): 23 s on 16 vCPUs (AMD EPYC)"}, {"method": "r²SCAN+rVV10", "program": "our DFT code", "values": {"volume": 13.21, "a": 14.226, "c": 9.494}, "minus_measured": {"volume": -0.28, "a": -0.092, "c": -0.082}, "volume_above_measured_percent": -2.1, "vCPU_hours": 0.38, "longest_run": "Our DFT code, r²SCAN+rVV10 single point with band energies (42 atoms, 3×3×3 k-mesh, bands at 23 k-points): 19 s on 16 vCPUs (AMD EPYC)"}, {"method": "SCAN", "program": "VASP 6.6.1", "values": {"volume": 13.34, "a": 14.28, "c": 9.52}, "minus_measured": {"volume": -0.15, "a": -0.038, "c": -0.056}, "volume_above_measured_percent": -1.1}], "functionals with a Hubbard U": [{"method": "PBE+U", "program": "our DFT code", "values": {"volume": 14.03, "a": 14.522, "c": 9.677}, "minus_measured": {"volume": 0.54, "a": 0.204, "c": 0.101}, "volume_above_measured_percent": 4.0, "vCPU_hours": 0.47, "longest_run": "Our DFT code, PBE+U single point with band energies (42 atoms, 80 k-points, bands at 19 k-points): 26 s on 16 vCPUs (AMD EPYC)"}], "hybrid functionals": [{"method": "B3LYP", "program": "our DFT code", "values": {"volume": 13.8, "a": 14.445, "c": 9.622}, "minus_measured": {"volume": 0.31, "a": 0.127, "c": 0.046}, "volume_above_measured_percent": 2.3, "vCPU_hours": 1.3, "longest_run": "Our DFT code, B3LYP relaxation (42 atoms, 2×2×2 k-mesh, 5 steps): 1.7 min on 16 vCPUs (Intel Xeon)"}, {"method": "HSE06", "program": "our DFT code", "values": {"volume": 13.57, "a": 14.364, "c": 9.572}, "minus_measured": {"volume": 0.08, "a": 0.046, "c": -0.004}, "volume_above_measured_percent": 0.6, "vCPU_hours": 1.2, "longest_run": "Our DFT code, HSE06 single point with band energies (42 atoms, 3×3×3 k-mesh, bands at 2 k-points): 1.7 min on 16 vCPUs (Intel Xeon)"}, {"method": "HSE06+D3", "program": "our DFT code", "values": {"volume": 12.98, "a": 14.139, "c": 9.45}, "minus_measured": {"volume": -0.51, "a": -0.179, "c": -0.126}, "volume_above_measured_percent": -3.8, "vCPU_hours": 1.2, "longest_run": "Our DFT code, HSE06 single point with band energies (42 atoms, 3×3×3 k-mesh, bands at 2 k-points): 89 s on 16 vCPUs (Intel Xeon)"}, {"method": "HSEsol", "program": "our DFT code", "values": {"volume": 13.18, "a": 14.224, "c": 9.481}, "minus_measured": {"volume": -0.31, "a": -0.094, "c": -0.095}, "volume_above_measured_percent": -2.3, "vCPU_hours": 2.8, "longest_run": "Our DFT code, HSEsol relaxation (42 atoms, 2×2×2 k-mesh, 5 steps): 5.8 min on 16 vCPUs (Intel Xeon)"}, {"method": "PBE0", "program": "our DFT code", "values": {"volume": 13.56, "a": 14.36, "c": 9.569}, "minus_measured": {"volume": 0.07, "a": 0.042, "c": -0.007}, "volume_above_measured_percent": 0.5, "vCPU_hours": 1.2, "longest_run": "Our DFT code, PBE0 relaxation (42 atoms, 2×2×2 k-mesh, 6 steps): 77 s on 16 vCPUs (Intel Xeon)"}, {"method": "r²SCAN0", "program": "our DFT code", "values": {"volume": 13.2, "a": 14.23, "c": 9.482}, "minus_measured": {"volume": -0.29, "a": -0.088, "c": -0.094}, "volume_above_measured_percent": -2.2, "vCPU_hours": 1.2, "longest_run": "Our DFT code, r²SCAN0 relaxation (42 atoms, 2×2×2 k-mesh, 5 steps): 99 s on 16 vCPUs (AMD EPYC)"}, {"method": "r²SCANh", "program": "our DFT code", "values": {"volume": 13.35, "a": 14.283, "c": 9.517}, "minus_measured": {"volume": -0.14, "a": -0.035, "c": -0.059}, "volume_above_measured_percent": -1.1, "vCPU_hours": 1.1, "longest_run": "Our DFT code, r²SCANh single point with band energies (42 atoms, 3×3×3 k-mesh, bands at 2 k-points): 88 s on 16 vCPUs (Intel Xeon)"}]}, "without_a_value": [{"methods": ["AM05 in VASP"], "why": "It gave no result. The electrons did not reach self-consistency."}, {"methods": ["revTPSS in VASP"], "why": "Our set-up doesn't run it."}, {"methods": ["OFR2 in VASP"], "why": "Our set-up doesn't run it."}]}